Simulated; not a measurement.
{"formula": "ThN", "space_group": "Fm-3m", "property": "cell", "units": {"volume": "Å³ per atom", "a": "Å"}, "notes": ["The measured volume is a single paper's, mostly at room temperature, and other papers' can differ from it by 1 or 2%.", "A calculated cell leaves out zero-point and thermal expansion, unless its method names them.", "The starting structure is a measured one from the Crystallography Open Database, with 2 atoms in the primitive cell.", "A method without structure_from relaxed the crystal itself. Its time sums all of its runs on this crystal, with any search of magnetic orders. A method with structure_from starts from that ground state, whose runs its time leaves out, and so does one with relaxed_again_from, which then relaxes the crystal by its own method. Runs on elements and free atoms, which many crystals share, are mostly left out too. Machines differ, so like runs' times can differ severalfold. K-points are counted before symmetry."], "measured": [{"quantity": "volume", "value": 17.07, "conditions": "at an unlisted temperature", "source": "Holleck and Smailos, Journal of Nuclear Materials 91, 237, 1980; COD 1538279"}, {"quantity": "a", "value": 5.15, "conditions": "at an unlisted temperature", "source": "Holleck and Smailos, Journal of Nuclear Materials 91, 237, 1980; COD 1538279"}], "calculated": {"learned potentials": [{"method": "MACE-MPA-0 (a learned potential that was trained on PBE), at its own relaxed structure and not DFT's", "program": "UPET 0.3.1; MACE 0.3.16; ASE 3.30", "calculation": "a look by learned potentials", "values": {"volume": 17.44}, "minus_measured": {"volume": 0.37}, "vCPU_hours": 0.23, "longest_run": "The learned potentials MACE-MPA-0, PET-MAD, PET-OMat and PET-OMATPES, relaxation in each (28 atoms): 31 s on 4 vCPUs (Intel Xeon)", "time_is_shared_with": ["PET-MAD", "PET-OMATPES", "PET-OMat"]}, {"method": "PET-MAD (a learned potential that was trained on r²SCAN), at its own relaxed structure and not DFT's", "program": "UPET 0.3.1; MACE 0.3.16; ASE 3.30", "calculation": "a look by learned potentials", "values": {"volume": 16.82}, "minus_measured": {"volume": -0.25}, "vCPU_hours": 0.23, "longest_run": "The learned potentials MACE-MPA-0, PET-MAD, PET-OMat and PET-OMATPES, relaxation in each (28 atoms): 31 s on 4 vCPUs (Intel Xeon)", "time_is_shared_with": ["PET-OMATPES", "PET-OMat", "MACE-MPA-0"]}, {"method": "PET-OMat (a learned potential that was trained on PBE), at its own relaxed structure and not DFT's", "program": "UPET 0.3.1; MACE 0.3.16; ASE 3.30", "calculation": "a look by learned potentials", "values": {"volume": 17.3}, "minus_measured": {"volume": 0.23}, "vCPU_hours": 0.23, "longest_run": "The learned potentials MACE-MPA-0, PET-MAD, PET-OMat and PET-OMATPES, relaxation in each (28 atoms): 31 s on 4 vCPUs (Intel Xeon)", "time_is_shared_with": ["PET-MAD", "PET-OMATPES", "MACE-MPA-0"]}, {"method": "PET-OMATPES (a learned potential that was trained on r²SCAN), at its own relaxed structure and not DFT's", "program": "UPET 0.3.1; MACE 0.3.16; ASE 3.30", "calculation": "a look by learned potentials", "values": {"volume": 17.27}, "minus_measured": {"volume": 0.2}, "vCPU_hours": 0.23, "longest_run": "The learned potentials MACE-MPA-0, PET-MAD, PET-OMat and PET-OMATPES, relaxation in each (28 atoms): 31 s on 4 vCPUs (Intel Xeon)", "time_is_shared_with": ["PET-MAD", "PET-OMat", "MACE-MPA-0"]}], "the local density approximation": [{"method": "LDA", "program": "our DFT code", "values": {"volume": 16.57, "a": 5.098}, "minus_measured": {"volume": -0.5, "a": -0.052}, "volume_above_measured_percent": -3.0, "vCPU_hours": 0.027, "longest_run": "Our DFT code, LDA relaxation (2 atoms, 18×18×18 k-mesh, 3 steps): 5 s on 4 vCPUs (AMD EPYC)"}], "GGAs": [{"method": "AM05", "program": "VASP 6.6.1", "values": {"volume": 16.81, "a": 5.123}, "minus_measured": {"volume": -0.26, "a": -0.027}, "volume_above_measured_percent": -1.5}, {"method": "BLYP", "program": "our DFT code", "values": {"volume": 18.01, "a": 5.242}, "minus_measured": {"volume": 0.94, "a": 0.092}, "volume_above_measured_percent": 5.5, "vCPU_hours": 0.034, "longest_run": "Our DFT code, BLYP relaxation (2 atoms, 18×18×18 k-mesh, 3 steps): 8 s on 4 vCPUs (Intel Xeon)"}, {"method": "PBE", "program": "VASP 6.6.1", "values": {"volume": 17.33, "a": 5.176}, "minus_measured": {"volume": 0.26, "a": 0.026}, "volume_above_measured_percent": 1.5}, {"method": "PBE", "program": "our DFT code", "values": {"volume": 17.31, "a": 5.173}, "minus_measured": {"volume": 0.24, "a": 0.023}, "volume_above_measured_percent": 1.4, "vCPU_hours": 0.027, "longest_run": "Our DFT code, PBE relaxation (2 atoms, 18×18×18 k-mesh, 4 steps): 5 s on 4 vCPUs (AMD EPYC)"}, {"method": "PBEsol", "program": "our DFT code", "values": {"volume": 16.82, "a": 5.124}, "minus_measured": {"volume": -0.25, "a": -0.026}, "volume_above_measured_percent": -1.5, "vCPU_hours": 0.03, "longest_run": "Our DFT code, PBEsol relaxation (2 atoms, 18×18×18 k-mesh, 3 steps): 8 s on 4 vCPUs (Intel Xeon)"}, {"method": "PBEsol", "program": "VASP 6.6.1", "values": {"volume": 16.85, "a": 5.128}, "minus_measured": {"volume": -0.22, "a": -0.022}, "volume_above_measured_percent": -1.3}, {"method": "revPBE", "program": "our DFT code", "values": {"volume": 17.48, "a": 5.191}, "minus_measured": {"volume": 0.41, "a": 0.041}, "volume_above_measured_percent": 2.4, "vCPU_hours": 0.029, "longest_run": "Our DFT code, revPBE relaxation (2 atoms, 18×18×18 k-mesh, 4 steps): 6 s on 4 vCPUs (AMD EPYC)"}, {"method": "RPBE", "program": "our DFT code", "values": {"volume": 17.55, "a": 5.198}, "minus_measured": {"volume": 0.48, "a": 0.048}, "volume_above_measured_percent": 2.8, "vCPU_hours": 0.029, "longest_run": "Our DFT code, RPBE single point (2 atoms, 12×12×12 k-mesh, spin-polarised, light settings): 5 s on 4 vCPUs (Intel Xeon)"}], "GGAs with dispersion forces": [{"method": "BEEF-vdW", "program": "VASP 6.6.1", "values": {"volume": 17.44, "a": 5.186}, "minus_measured": {"volume": 0.37, "a": 0.036}, "volume_above_measured_percent": 2.1}, {"method": "optB86b-vdW", "program": "VASP 6.6.1", "values": {"volume": 17.13, "a": 5.155}, "minus_measured": {"volume": 0.06, "a": 0.005}, "volume_above_measured_percent": 0.3}, {"method": "optB88-vdW", "program": "VASP 6.6.1", "values": {"volume": 17.36, "a": 5.179}, "minus_measured": {"volume": 0.29, "a": 0.029}, "volume_above_measured_percent": 1.7}, {"method": "rev-vdW-DF2", "program": "VASP 6.6.1", "values": {"volume": 17.15, "a": 5.157}, "minus_measured": {"volume": 0.08, "a": 0.007}, "volume_above_measured_percent": 0.4}, {"method": "rVV10", "program": "VASP 6.6.1", "values": {"volume": 17.84, "a": 5.226}, "minus_measured": {"volume": 0.77, "a": 0.076}, "volume_above_measured_percent": 4.5}, {"method": "vdW-DF-cx", "program": "VASP 6.6.1", "values": {"volume": 16.96, "a": 5.138}, "minus_measured": {"volume": -0.11, "a": -0.012}, "volume_above_measured_percent": -0.7}, {"method": "vdW-DF2", "program": "VASP 6.6.1", "values": {"volume": 18.53, "a": 5.292}, "minus_measured": {"volume": 1.46, "a": 0.142}, "volume_above_measured_percent": 8.5}, {"method": "vdW-DF3-opt2", "program": "VASP 6.6.1", "values": {"volume": 17.1, "a": 5.153}, "minus_measured": {"volume": 0.03, "a": 0.003}, "volume_above_measured_percent": 0.2}], "meta-GGAs": [{"method": "LAK", "program": "VASP 6.6.1", "values": {"volume": 17.77, "a": 5.219}, "minus_measured": {"volume": 0.7, "a": 0.069}, "volume_above_measured_percent": 4.1}, {"method": "MS2", "program": "VASP 6.6.1", "values": {"volume": 16.88, "a": 5.13}, "minus_measured": {"volume": -0.19, "a": -0.02}, "volume_above_measured_percent": -1.2}, {"method": "OFR2", "program": "VASP 6.6.1", "values": {"volume": 16.95, "a": 5.137}, "minus_measured": {"volume": -0.12, "a": -0.013}, "volume_above_measured_percent": -0.7}, {"method": "revTPSS", "program": "VASP 6.6.1", "values": {"volume": 17.13, "a": 5.155}, "minus_measured": {"volume": 0.06, "a": 0.005}, "volume_above_measured_percent": 0.3}, {"method": "r²SCAN", "program": "our DFT code", "values": {"volume": 17.27, "a": 5.169}, "minus_measured": {"volume": 0.2, "a": 0.019}, "volume_above_measured_percent": 1.1, "vCPU_hours": 0.061, "longest_run": "Our DFT code, r²SCAN relaxation (2 atoms, 18×18×18 k-mesh, 4 steps): 16 s on 4 vCPUs (Intel Xeon)"}, {"method": "r²SCAN", "program": "VASP 6.6.1", "values": {"volume": 17.27, "a": 5.17}, "minus_measured": {"volume": 0.2, "a": 0.02}, "volume_above_measured_percent": 1.2}, {"method": "r²SCAN+D4", "program": "our DFT code", "values": {"volume": 17.14, "a": 5.157}, "minus_measured": {"volume": 0.07, "a": 0.007}, "volume_above_measured_percent": 0.4, "vCPU_hours": 0.04, "longest_run": "Our DFT code, r²SCAN+D4 relaxation (2 atoms, 18×18×18 k-mesh, 4 steps): 10 s on 4 vCPUs (Intel Xeon)"}, {"method": "r²SCAN+rVV10", "program": "our DFT code", "values": {"volume": 17.13, "a": 5.156}, "minus_measured": {"volume": 0.06, "a": 0.006}, "volume_above_measured_percent": 0.3, "vCPU_hours": 0.037, "longest_run": "Our DFT code, r²SCAN+rVV10 relaxation (2 atoms, 18×18×18 k-mesh, 4 steps): 7 s on 4 vCPUs (AMD EPYC)"}, {"method": "r²SCAN-L", "program": "VASP 6.6.1", "values": {"volume": 17.32, "a": 5.174}, "minus_measured": {"volume": 0.25, "a": 0.024}, "volume_above_measured_percent": 1.4}, {"method": "SCAN", "program": "VASP 6.6.1", "values": {"volume": 17.18, "a": 5.16}, "minus_measured": {"volume": 0.11, "a": 0.01}, "volume_above_measured_percent": 0.6}], "hybrid functionals": [{"method": "B3LYP", "program": "our DFT code", "values": {"volume": 17.63, "a": 5.205}, "minus_measured": {"volume": 0.56, "a": 0.055}, "volume_above_measured_percent": 3.2, "vCPU_hours": 0.63, "longest_run": "Our DFT code, B3LYP relaxation (2 atoms, 11×11×11 k-mesh, 5 steps): 2.1 min on 16 vCPUs (Intel Xeon)"}, {"method": "HSE06", "program": "our DFT code", "values": {"volume": 17.01, "a": 5.144}, "minus_measured": {"volume": -0.06, "a": -0.006}, "volume_above_measured_percent": -0.4, "vCPU_hours": 0.76, "longest_run": "Our DFT code, HSE06 relaxation (2 atoms, 11×11×11 k-mesh, 5 steps): 2.6 min on 16 vCPUs (AMD EPYC)"}, {"method": "HSE06", "program": "VASP 6.6.1", "values": {"volume": 17.05, "a": 5.147}, "minus_measured": {"volume": -0.02, "a": -0.003}, "volume_above_measured_percent": -0.2}, {"method": "HSE06+D3", "program": "our DFT code", "values": {"volume": 16.51, "a": 5.093}, "minus_measured": {"volume": -0.56, "a": -0.057}, "volume_above_measured_percent": -3.3, "vCPU_hours": 0.39, "longest_run": "Our DFT code, HSE06+D3 relaxation (2 atoms, 11×11×11 k-mesh, 5 steps): 79 s on 16 vCPUs (AMD EPYC)"}, {"method": "HSEsol", "program": "our DFT code", "values": {"volume": 16.74, "a": 5.116}, "minus_measured": {"volume": -0.33, "a": -0.034}, "volume_above_measured_percent": -2.0, "vCPU_hours": 0.62, "longest_run": "Our DFT code, HSEsol relaxation (2 atoms, 11×11×11 k-mesh, 5 steps): 2.1 min on 16 vCPUs (Intel Xeon)"}, {"method": "PBE0", "program": "our DFT code", "values": {"volume": 17.03, "a": 5.145}, "minus_measured": {"volume": -0.04, "a": -0.005}, "volume_above_measured_percent": -0.3, "vCPU_hours": 0.75, "longest_run": "Our DFT code, PBE0 relaxation (2 atoms, 11×11×11 k-mesh, 5 steps): 2.6 min on 16 vCPUs (AMD EPYC)"}, {"method": "r²SCAN0", "program": "our DFT code", "values": {"volume": 17.08, "a": 5.15}, "minus_measured": {"volume": 0.01, "a": 0.0}, "volume_above_measured_percent": 0.0, "vCPU_hours": 0.79, "longest_run": "Our DFT code, r²SCAN0 relaxation (2 atoms, 11×11×11 k-mesh, 5 steps): 2.7 min on 16 vCPUs (Intel Xeon)"}, {"method": "r²SCANh", "program": "our DFT code", "values": {"volume": 17.19, "a": 5.161}, "minus_measured": {"volume": 0.12, "a": 0.011}, "volume_above_measured_percent": 0.7, "vCPU_hours": 0.75, "longest_run": "Our DFT code, r²SCANh relaxation (2 atoms, 11×11×11 k-mesh, 4 steps): 2.6 min on 16 vCPUs (AMD EPYC)"}]}, "without_a_value": [{"methods": ["revPBE+D3 in our DFT code"]}, {"methods": ["r²SCAN+D3 in our DFT code"]}, {"methods": ["r²SCAN in ABINIT"], "why": "Our set-up doesn't run it."}, {"methods": ["PBE+D3 in our DFT code"]}]}